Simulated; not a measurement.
{"formula": "Cu2O(SO4)", "space_group": "C2/m", "property": "formation and cohesive energy", "units": {"formation energy": "eV per atom", "cohesive energy": "eV per atom"}, "notes": ["A measured enthalpy of formation is usually for about 298 K, and from the elements in their standard states. It includes zero-point motion and the heat that the compound and its elements take up from 0 K, which a calculated formation energy leaves out.", "The measured volume is a single paper's, mostly at room temperature, and other papers' can differ from it by 1 or 2%.", "The starting structure is a measured one from the Crystallography Open Database, with 16 atoms in the primitive cell.", "The ground states with a U are in r²SCAN+U (U = 3 eV on Cu).", "Each ground state has the lowest of a few collinear magnetic orders, which needn't be the real crystal's.", "A method without structure_from relaxed the crystal itself. Its time sums all of its runs on this crystal, with any search of magnetic orders. A method with structure_from starts from that ground state, whose runs its time leaves out, and so does one with relaxed_again_from, which then relaxes the crystal by its own method. Runs on elements and free atoms, which many crystals share, are mostly left out too. Machines differ, so like runs' times can differ severalfold. K-points are counted before symmetry."], "measured": [{"quantity": "enthalpy of formation", "value": -1.188, "conditions": "at 298 K, by solution calorimetry, taken here to be of the form with space group C2/m", "source": "Stuve et al., Bureau of Mines Report of Investigations 8045, 1975"}, {"quantity": "cohesive energy", "value": 4.04, "conditions": "as an enthalpy, which we made from the first enthalpy of formation above and the elements' measured enthalpies of atomisation at 298 K", "source": "for the elements, Cox et al., CODATA Key Values for Thermodynamics, 1989", "remark": "Vibrations, and the free atoms' spin–orbit coupling, usually put such a value below the cohesive energy that is calculated without them, most of all with light or with heavy elements."}], "calculated": {"learned potentials": [{"method": "MACE-MPA-0 (a learned potential that was trained on PBE), at its own relaxed structure and not DFT's", "program": "UPET 0.3.1; MACE 0.3.16; ASE 3.30", "values": {"formation energy": -0.867}, "minus_measured": {"formation energy": 0.321}, "vCPU_hours": 0.61, "longest_run": "The learned potentials MACE-MPA-0, PET-MAD, PET-OMat and PET-OMATPES, relaxation in each (32 atoms): 1.9 min on 4 vCPUs (AMD EPYC)", "time_is_shared_with": ["PET-OMATPES", "PET-OMat"]}, {"method": "PET-OMat (a learned potential that was trained on PBE), at its own relaxed structure and not DFT's", "program": "UPET 0.3.1; MACE 0.3.16; ASE 3.30", "values": {"formation energy": -0.916}, "minus_measured": {"formation energy": 0.272}, "vCPU_hours": 0.61, "longest_run": "The learned potentials MACE-MPA-0, PET-MAD, PET-OMat and PET-OMATPES, relaxation in each (32 atoms): 1.9 min on 4 vCPUs (AMD EPYC)", "time_is_shared_with": ["PET-OMATPES", "MACE-MPA-0"]}, {"method": "PET-OMATPES (a learned potential that was trained on r²SCAN), at its own relaxed structure and not DFT's", "program": "UPET 0.3.1; MACE 0.3.16; ASE 3.30", "values": {"formation energy": -1.084}, "minus_measured": {"formation energy": 0.104}, "vCPU_hours": 0.61, "longest_run": "The learned potentials MACE-MPA-0, PET-MAD, PET-OMat and PET-OMATPES, relaxation in each (32 atoms): 1.9 min on 4 vCPUs (AMD EPYC)", "time_is_shared_with": ["PET-OMat", "MACE-MPA-0"]}], "the local density approximation": [{"method": "LDA", "program": "our DFT code", "notes": ["The ground state's runs didn't search the filling of the open d or f shell, so a state of lower energy, perhaps with a gap, may have been missed.", "Its PAW files were made for PBE, and in tests two programs' LDA formation energies typically differed by 0.01 eV per atom, and by 0.02 in oxides."], "values": {"formation energy": -1.184}, "minus_measured": {"formation energy": 0.004}, "volume_above_measured_percent": -5.4, "magnetic_order": "antiferromagnetic", "vCPU_hours": 2.6, "longest_run": "Our DFT code, LDA single point with band energies (32 atoms, 256 k-points, bands at 176 k-points, spin-polarised): 2.2 min on 16 vCPUs (AMD EPYC)"}], "GGAs": [{"method": "BLYP", "program": "our DFT code", "values": {"formation energy": -0.899}, "minus_measured": {"formation energy": 0.289}, "volume_above_measured_percent": 10.0, "magnetic_order": "antiferromagnetic", "vCPU_hours": 2.7, "longest_run": "Our DFT code, BLYP single point with band energies (32 atoms, 216 k-points, bands at 41 k-points, spin-polarised): 2.0 min on 16 vCPUs (Intel Xeon)"}, {"method": "PBE", "program": "VASP 6.6.1", "values": {"formation energy": -0.9}, "minus_measured": {"formation energy": 0.288}, "volume_above_measured_percent": 5.7, "magnetic_order": "antiferromagnetic"}, {"method": "PBE", "program": "our DFT code", "values": {"formation energy": -0.898}, "minus_measured": {"formation energy": 0.29}, "volume_above_measured_percent": 5.7, "magnetic_order": "antiferromagnetic", "vCPU_hours": 2.8, "longest_run": "Our DFT code, PBE single point (32 atoms, 240 k-points, spin-polarised): 2.2 min on 16 vCPUs (Intel Xeon)"}, {"method": "PBEsol", "program": "our DFT code", "values": {"formation energy": -0.972}, "minus_measured": {"formation energy": 0.216}, "volume_above_measured_percent": -0.3, "magnetic_order": "antiferromagnetic", "vCPU_hours": 2.6, "longest_run": "Our DFT code, PBEsol single point with band energies (32 atoms, 240 k-points, bands at 64 k-points, spin-polarised): 2.4 min on 16 vCPUs (Intel Xeon)"}, {"method": "PBEsol", "program": "VASP 6.6.1", "values": {"formation energy": -0.972}, "minus_measured": {"formation energy": 0.216}, "volume_above_measured_percent": -0.1, "magnetic_order": "antiferromagnetic"}, {"method": "revPBE", "program": "our DFT code", "values": {"formation energy": -0.772}, "minus_measured": {"formation energy": 0.416}, "volume_above_measured_percent": 10.5, "magnetic_order": "antiferromagnetic", "vCPU_hours": 2.4, "longest_run": "Our DFT code, revPBE relaxation (16 atoms, 180 k-points, spin-polarised, 10 steps): 87 s on 16 vCPUs (Intel Xeon)"}, {"method": "RPBE", "program": "our DFT code", "values": {"formation energy": -0.771}, "minus_measured": {"formation energy": 0.417}, "volume_above_measured_percent": 12.0, "magnetic_order": "antiferromagnetic", "vCPU_hours": 2.7, "longest_run": "Our DFT code, RPBE single point with band energies (32 atoms, 216 k-points, bands at 88 k-points, spin-polarised): 2.0 min on 16 vCPUs (Intel Xeon)"}], "GGAs with dispersion forces": [{"method": "BEEF-vdW", "program": "VASP 6.6.1", "values": {"formation energy": -0.888}, "minus_measured": {"formation energy": 0.3}, "volume_above_measured_percent": 7.1, "magnetic_order": "antiferromagnetic"}, {"method": "optB86b-vdW", "program": "VASP 6.6.1", "values": {"formation energy": -0.99}, "minus_measured": {"formation energy": 0.198}, "volume_above_measured_percent": 0.7, "magnetic_order": "antiferromagnetic"}, {"method": "optB88-vdW", "program": "VASP 6.6.1", "values": {"formation energy": -1.022}, "minus_measured": {"formation energy": 0.166}, "volume_above_measured_percent": 1.7, "magnetic_order": "antiferromagnetic"}, {"method": "PBE+D3", "program": "our DFT code", "values": {"formation energy": -0.892}, "minus_measured": {"formation energy": 0.296}, "volume_above_measured_percent": 1.4, "magnetic_order": "antiferromagnetic", "vCPU_hours": 2.6, "longest_run": "Our DFT code, PBE+D3 single point with band energies (32 atoms, 252 k-points, bands at 126 k-points, spin-polarised): 1.8 min on 16 vCPUs (AMD EPYC)"}, {"method": "rev-vdW-DF2", "program": "VASP 6.6.1", "values": {"formation energy": -0.98}, "minus_measured": {"formation energy": 0.208}, "volume_above_measured_percent": 1.3, "magnetic_order": "antiferromagnetic"}, {"method": "revPBE+D3", "program": "our DFT code", "values": {"formation energy": -0.764}, "minus_measured": {"formation energy": 0.424}, "volume_above_measured_percent": 1.3, "magnetic_order": "antiferromagnetic", "vCPU_hours": 2.5, "longest_run": "Our DFT code, revPBE+D3 single point with band energies (32 atoms, 252 k-points, bands at 126 k-points, spin-polarised): 1.8 min on 16 vCPUs (AMD EPYC)"}, {"method": "rVV10", "program": "VASP 6.6.1", "values": {"formation energy": -0.995}, "minus_measured": {"formation energy": 0.193}, "volume_above_measured_percent": 3.0, "magnetic_order": "antiferromagnetic"}, {"method": "vdW-DF-cx", "program": "VASP 6.6.1", "values": {"formation energy": -0.951}, "minus_measured": {"formation energy": 0.237}, "volume_above_measured_percent": 0.0, "magnetic_order": "antiferromagnetic"}, {"method": "vdW-DF2", "program": "VASP 6.6.1", "values": {"formation energy": -1.0}, "minus_measured": {"formation energy": 0.188}, "volume_above_measured_percent": 9.0, "magnetic_order": "antiferromagnetic"}, {"method": "vdW-DF3-opt2", "program": "VASP 6.6.1", "values": {"formation energy": -1.01}, "minus_measured": {"formation energy": 0.178}, "volume_above_measured_percent": 0.5, "magnetic_order": "antiferromagnetic"}, {"method": "BEEF-vdW, with its ensemble's spread", "program": "VASP 6.6.1", "relaxed_again_from": "r²SCAN", "magnetic_order_of_its_ground_state": "antiferromagnetic", "uncertainty_of_the_calculation": {"formation energy": 0.14}, "values": {"formation energy": -0.888}, "minus_measured": {"formation energy": 0.3}}], "meta-GGAs": [{"method": "LAK", "program": "VASP 6.6.1", "values": {"formation energy": -1.21}, "minus_measured": {"formation energy": -0.022}, "volume_above_measured_percent": 2.1, "magnetic_order": "ferrimagnetic, undecided"}, {"method": "MS2", "program": "VASP 6.6.1", "values": {"formation energy": -0.983}, "minus_measured": {"formation energy": 0.205}, "volume_above_measured_percent": 0.9, "magnetic_order": "ferrimagnetic"}, {"method": "revTPSS", "program": "VASP 6.6.1", "notes": ["In our tests this functional took one or more elements, which it isn't run on, to energies that seem too low by over 0.1 eV per atom. A compound could do the same."], "values": {"formation energy": -0.845}, "minus_measured": {"formation energy": 0.343}, "volume_above_measured_percent": 2.0, "magnetic_order": "antiferromagnetic"}, {"method": "r²SCAN", "program": "our DFT code", "values": {"formation energy": -1.09, "cohesive energy": 4.21}, "minus_measured": {"formation energy": 0.098, "cohesive energy": 0.17}, "volume_above_measured_percent": -0.3, "magnetic_order": "antiferromagnetic", "vCPU_hours": 1.6, "longest_run": "Our DFT code, r²SCAN single point with band energies (32 atoms, 96 k-points, bands at 85 k-points, spin-polarised): 88 s on 16 vCPUs (Intel Xeon)"}, {"method": "r²SCAN", "program": "VASP 6.6.1", "values": {"formation energy": -1.089, "cohesive energy": 4.18}, "minus_measured": {"formation energy": 0.099, "cohesive energy": 0.14}, "volume_above_measured_percent": -0.5, "magnetic_order": "ferrimagnetic, undecided"}, {"method": "r²SCAN", "program": "ABINIT 10.8.3", "notes": ["With this program's PAW files, the formation energies of some oxides, nitrides and fluorides lay 0.04 to 0.07 eV per atom from another program's in tests."], "values": {"formation energy": -1.067}, "minus_measured": {"formation energy": 0.121}, "volume_above_measured_percent": 0.1, "magnetic_order": "ferrimagnetic, undecided"}, {"method": "r²SCAN+D3", "program": "our DFT code", "values": {"formation energy": -1.089}, "minus_measured": {"formation energy": 0.099}, "volume_above_measured_percent": -2.0, "magnetic_order": "antiferromagnetic", "vCPU_hours": 2.1, "longest_run": "Our DFT code, r²SCAN+D3 single point with band energies (32 atoms, 120 k-points, bands at 85 k-points, spin-polarised): 2.8 min on 16 vCPUs (Intel Xeon)"}, {"method": "r²SCAN+D4", "program": "our DFT code", "values": {"formation energy": -1.112}, "minus_measured": {"formation energy": 0.076}, "volume_above_measured_percent": -1.8, "magnetic_order": "antiferromagnetic", "vCPU_hours": 1.7, "longest_run": "Our DFT code, r²SCAN+D4 single point with band energies (32 atoms, 120 k-points, bands at 85 k-points, spin-polarised): 55 s on 16 vCPUs (AMD EPYC)"}, {"method": "r²SCAN+rVV10", "program": "our DFT code", "values": {"formation energy": -1.124, "cohesive energy": 4.32}, "minus_measured": {"formation energy": 0.064, "cohesive energy": 0.28}, "volume_above_measured_percent": -2.3, "magnetic_order": "antiferromagnetic", "vCPU_hours": 2.2, "longest_run": "Our DFT code, r²SCAN+rVV10 single point with band energies (32 atoms, 120 k-points, bands at 85 k-points, spin-polarised): 81 s on 16 vCPUs (AMD EPYC)"}, {"method": "SCAN", "program": "VASP 6.6.1", "values": {"formation energy": -1.14}, "minus_measured": {"formation energy": 0.048}, "volume_above_measured_percent": -1.3, "magnetic_order": "ferrimagnetic, undecided"}], "functionals with a Hubbard U": [{"method": "r²SCAN+U", "program": "our DFT code", "is_fitted_to_such_measurements": true, "notes": ["The reference energies of O₂, F₂, Cl₂ and each metal with a U, and most values of U, were fitted to measured formation enthalpies, which may have included this crystal's."], "values": {"formation energy": -1.19}, "minus_measured": {"formation energy": -0.002}, "volume_above_measured_percent": -0.1, "magnetic_order": "antiferromagnetic", "vCPU_hours": 2.0, "longest_run": "Our DFT code, r²SCAN+U search for the lowest filling of the orbitals (16 atoms, 16 k-points, spin-polarised, light settings): 96 s on 4 vCPUs (AMD EPYC)"}], "hybrid functionals": [{"method": "B3LYP", "program": "our DFT code", "values": {"formation energy": -1.076}, "minus_measured": {"formation energy": 0.112}, "volume_above_measured_percent": 5.1, "magnetic_order": "antiferromagnetic", "vCPU_hours": 7.2, "longest_run": "Our DFT code, B3LYP single point (32 atoms, 18 k-points, spin-polarised): 7.0 min on 16 vCPUs (Intel Xeon)"}, {"method": "HSE06", "program": "our DFT code", "values": {"formation energy": -1.089}, "minus_measured": {"formation energy": 0.099}, "volume_above_measured_percent": 2.2, "magnetic_order": "antiferromagnetic", "vCPU_hours": 7.1, "longest_run": "Our DFT code, HSE06 single point (32 atoms, 18 k-points, spin-polarised): 5.8 min on 16 vCPUs (AMD EPYC)"}, {"method": "HSE06+D3", "program": "our DFT code", "values": {"formation energy": -1.06}, "minus_measured": {"formation energy": 0.128}, "volume_above_measured_percent": -1.7, "magnetic_order": "antiferromagnetic", "vCPU_hours": 7.8, "longest_run": "Our DFT code, HSE06+D3 single point (32 atoms, 18 k-points, spin-polarised): 7.7 min on 16 vCPUs (Intel Xeon)"}, {"method": "HSEsol", "program": "our DFT code", "values": {"formation energy": -1.145}, "minus_measured": {"formation energy": 0.043}, "volume_above_measured_percent": -1.8, "magnetic_order": "antiferromagnetic", "vCPU_hours": 20, "longest_run": "Our DFT code, HSEsol relaxation (32 atoms, 18 k-points, spin-polarised, 8 steps): 31 min on 16 vCPUs (AMD EPYC)"}, {"method": "PBE0", "program": "our DFT code", "values": {"formation energy": -1.095}, "minus_measured": {"formation energy": 0.093}, "volume_above_measured_percent": 2.0, "magnetic_order": "antiferromagnetic", "vCPU_hours": 8.3, "longest_run": "Our DFT code, PBE0 single point (32 atoms, 18 k-points, spin-polarised): 13 min on 16 vCPUs (AMD EPYC)"}, {"method": "r²SCAN0", "program": "our DFT code", "values": {"formation energy": -1.265}, "minus_measured": {"formation energy": -0.077}, "volume_above_measured_percent": -1.1, "magnetic_order": "ferromagnetic", "vCPU_hours": 6.5, "longest_run": "Our DFT code, r²SCAN0 single point (32 atoms, 18 k-points, spin-polarised): 7.0 min on 16 vCPUs (AMD EPYC)"}, {"method": "r²SCANh", "program": "our DFT code", "values": {"formation energy": -1.154}, "minus_measured": {"formation energy": 0.034}, "volume_above_measured_percent": -0.8, "magnetic_order": "antiferromagnetic", "vCPU_hours": 6.5, "longest_run": "Our DFT code, r²SCANh single point (32 atoms, 18 k-points, spin-polarised): 7.2 min on 16 vCPUs (Intel Xeon)"}]}, "without_a_value": [{"methods": ["AM05 in VASP"], "why": "It ran, and gave no value of this that we count. Its report says: Elemental S couldn't be calculated in AM05, so there is no formation energy."}, {"methods": ["r²SCAN-L in VASP"], "why": "Our set-up doesn't run it."}, {"methods": ["OFR2 in VASP"], "why": "Our set-up doesn't run it."}, {"methods": ["AFQMC on cohesion, on r²SCAN in our DFT code"], "why": "Our set-up doesn't run it: As it's set up here, AFQMC walks closed shells at one k-point, so it takes only an insulator without moments, and this crystal isn't one."}, {"methods": ["diffusion Monte Carlo on cohesion, on r²SCAN in our DFT code"], "why": "Our set-up doesn't run it: As it's set up here, diffusion Monte Carlo takes only an insulator without moments, and this crystal isn't one."}, {"methods": ["the RPA on formation and cohesion, on r²SCAN in our DFT code"], "why": "Our set-up doesn't run it: For the magnetic cell of this crystal, with 32 atoms in 381 Å³, one of the RPA's runs could outlast the 20 hours on 32 vCPUs that a run is given here. The time also goes by a cell's electrons and its symmetry, and is longer for a metal, a magnet or a narrow gap, which take a finer k-mesh here."}]}